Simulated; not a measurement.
{"formula": "Be2B", "space_group": "Fm-3m", "property": "cell", "units": {"volume": "Å³ per atom", "a": "Å"}, "notes": ["The measured volume is a single paper's, mostly at room temperature, and other papers' can differ from it by 1 or 2%.", "A calculated cell leaves out zero-point and thermal expansion, unless its method names them.", "The starting structure is a measured one from the Crystallography Open Database, with 3 atoms in the primitive cell.", "A method without structure_from relaxed the crystal itself. Its time sums all of its runs on this crystal, with any search of magnetic orders. A method with structure_from starts from that ground state, whose runs its time leaves out, and so does one with relaxed_again_from, which then relaxes the crystal by its own method. Runs on elements and free atoms, which many crystals share, are mostly left out too. Machines differ, so like runs' times can differ severalfold. K-points are counted before symmetry."], "measured": [{"quantity": "volume", "value": 8.49, "conditions": "at an unlisted temperature", "source": "Wyckoff, Crystal Structures, volume 1, 1963; COD 9009052"}, {"quantity": "a", "value": 4.67, "conditions": "at an unlisted temperature", "source": "Wyckoff, Crystal Structures, volume 1, 1963; COD 9009052"}], "calculated": {"the local density approximation": [{"method": "LDA", "program": "our DFT code", "values": {"volume": 7.63, "a": 4.506}, "minus_measured": {"volume": -0.86, "a": -0.164}, "volume_above_measured_percent": -10.2, "vCPU_hours": 0.0089, "longest_run": "Our DFT code, LDA relaxation (3 atoms, 21×21×21 k-mesh, 4 steps): 3 s on 4 vCPUs (AMD EPYC)"}], "GGAs": [{"method": "AM05", "program": "VASP 6.6.1", "values": {"volume": 7.87, "a": 4.555}, "minus_measured": {"volume": -0.62, "a": -0.115}, "volume_above_measured_percent": -7.2}, {"method": "BLYP", "program": "our DFT code", "values": {"volume": 8.04, "a": 4.586}, "minus_measured": {"volume": -0.45, "a": -0.084}, "volume_above_measured_percent": -5.3, "vCPU_hours": 0.012, "longest_run": "Our DFT code, BLYP relaxation (3 atoms, 20×20×20 k-mesh, 4 steps): 5 s on 4 vCPUs (Intel Xeon)"}, {"method": "PBE", "program": "our DFT code", "values": {"volume": 7.95, "a": 4.569}, "minus_measured": {"volume": -0.54, "a": -0.101}, "volume_above_measured_percent": -6.3, "vCPU_hours": 0.014, "longest_run": "Our DFT code, PBE relaxation (3 atoms, 21×21×21 k-mesh, 4 steps): 6 s on 4 vCPUs (Intel Xeon)"}, {"method": "PBEsol", "program": "our DFT code", "values": {"volume": 7.87, "a": 4.553}, "minus_measured": {"volume": -0.62, "a": -0.117}, "volume_above_measured_percent": -7.3, "vCPU_hours": 0.012, "longest_run": "Our DFT code, PBEsol relaxation (3 atoms, 21×21×21 k-mesh, 4 steps): 5 s on 4 vCPUs (Intel Xeon)"}, {"method": "revPBE", "program": "our DFT code", "values": {"volume": 8.1, "a": 4.597}, "minus_measured": {"volume": -0.39, "a": -0.073}, "volume_above_measured_percent": -4.6, "vCPU_hours": 0.011, "longest_run": "Our DFT code, revPBE relaxation (3 atoms, 20×20×20 k-mesh, 4 steps): 3 s on 4 vCPUs (AMD EPYC)"}, {"method": "RPBE", "program": "our DFT code", "values": {"volume": 8.13, "a": 4.603}, "minus_measured": {"volume": -0.36, "a": -0.067}, "volume_above_measured_percent": -4.2, "vCPU_hours": 0.011, "longest_run": "Our DFT code, RPBE relaxation (3 atoms, 12×12×12 k-mesh, 4 steps): 3 s on 4 vCPUs (Intel Xeon)"}, {"method": "PBEsol, at 300 K with vibrations, on the crystal relaxed again in that", "program": "Our DFT code; the learned potential PET-OMAD; the learned potential PET-MAD; the learned potential PET-OMat", "relaxed_again_from": "r²SCAN", "calculation": "quasi-harmonic phonons", "notes": ["Learned potentials only chose its wavevectors and screened its stability."], "values": {"volume": 8.02}, "details": {"volume": "and 7.87 without them"}, "minus_measured": {"volume": -0.47}, "vCPU_hours": 0.25, "longest_run": "Our DFT code, PBEsol single point (12 atoms, 300 k-points): 10 s on 4 vCPUs (Intel Xeon)"}], "GGAs with dispersion forces": [{"method": "BEEF-vdW", "program": "VASP 6.6.1", "values": {"volume": 7.94, "a": 4.567}, "minus_measured": {"volume": -0.55, "a": -0.103}, "volume_above_measured_percent": -6.5}, {"method": "optB86b-vdW", "program": "VASP 6.6.1", "values": {"volume": 7.95, "a": 4.57}, "minus_measured": {"volume": -0.54, "a": -0.1}, "volume_above_measured_percent": -6.3}, {"method": "optB88-vdW", "program": "VASP 6.6.1", "values": {"volume": 7.94, "a": 4.567}, "minus_measured": {"volume": -0.55, "a": -0.103}, "volume_above_measured_percent": -6.5}, {"method": "PBE+D3", "program": "our DFT code", "values": {"volume": 7.63, "a": 4.506}, "minus_measured": {"volume": -0.86, "a": -0.164}, "volume_above_measured_percent": -10.2, "vCPU_hours": 0.012, "longest_run": "Our DFT code, PBE+D3 relaxation (3 atoms, 12×12×12 k-mesh, 5 steps): 3 s on 4 vCPUs (Intel Xeon)"}, {"method": "rev-vdW-DF2", "program": "VASP 6.6.1", "values": {"volume": 7.92, "a": 4.564}, "minus_measured": {"volume": -0.57, "a": -0.106}, "volume_above_measured_percent": -6.6}, {"method": "revPBE+D3", "program": "our DFT code", "values": {"volume": 7.43, "a": 4.467}, "minus_measured": {"volume": -1.06, "a": -0.203}, "volume_above_measured_percent": -12.5, "vCPU_hours": 0.016, "longest_run": "Our DFT code, revPBE+D3 relaxation (3 atoms, 21×21×21 k-mesh, 4 steps): 6 s on 4 vCPUs (Intel Xeon)"}, {"method": "rVV10", "program": "VASP 6.6.1", "values": {"volume": 7.93, "a": 4.565}, "minus_measured": {"volume": -0.56, "a": -0.105}, "volume_above_measured_percent": -6.6}, {"method": "vdW-DF-cx", "program": "VASP 6.6.1", "values": {"volume": 8.03, "a": 4.584}, "minus_measured": {"volume": -0.46, "a": -0.086}, "volume_above_measured_percent": -5.4}, {"method": "vdW-DF2", "program": "VASP 6.6.1", "values": {"volume": 7.98, "a": 4.576}, "minus_measured": {"volume": -0.51, "a": -0.094}, "volume_above_measured_percent": -5.9}, {"method": "vdW-DF3-opt2", "program": "VASP 6.6.1", "values": {"volume": 7.89, "a": 4.557}, "minus_measured": {"volume": -0.6, "a": -0.113}, "volume_above_measured_percent": -7.1}], "meta-GGAs": [{"method": "LAK", "program": "VASP 6.6.1", "values": {"volume": 7.96, "a": 4.571}, "minus_measured": {"volume": -0.53, "a": -0.099}, "volume_above_measured_percent": -6.2}, {"method": "MS2", "program": "VASP 6.6.1", "values": {"volume": 7.88, "a": 4.556}, "minus_measured": {"volume": -0.61, "a": -0.114}, "volume_above_measured_percent": -7.1}, {"method": "revTPSS", "program": "VASP 6.6.1", "values": {"volume": 7.89, "a": 4.558}, "minus_measured": {"volume": -0.6, "a": -0.112}, "volume_above_measured_percent": -7.0}, {"method": "r²SCAN", "program": "our DFT code", "values": {"volume": 7.96, "a": 4.571}, "minus_measured": {"volume": -0.53, "a": -0.099}, "volume_above_measured_percent": -6.2, "vCPU_hours": 0.014, "longest_run": "Our DFT code, r²SCAN relaxation (3 atoms, 21×21×21 k-mesh, 4 steps): 4 s on 4 vCPUs (AMD EPYC)"}, {"method": "r²SCAN", "program": "VASP 6.6.1", "values": {"volume": 7.98, "a": 4.575}, "minus_measured": {"volume": -0.51, "a": -0.095}, "volume_above_measured_percent": -6.0}, {"method": "r²SCAN+D3", "program": "our DFT code", "values": {"volume": 7.81, "a": 4.542}, "minus_measured": {"volume": -0.68, "a": -0.128}, "volume_above_measured_percent": -8.0, "vCPU_hours": 0.018, "longest_run": "Our DFT code, r²SCAN+D3 relaxation (3 atoms, 12×12×12 k-mesh, 5 steps): 5 s on 4 vCPUs (Intel Xeon)"}, {"method": "r²SCAN+D4", "program": "our DFT code", "values": {"volume": 7.89, "a": 4.557}, "minus_measured": {"volume": -0.6, "a": -0.113}, "volume_above_measured_percent": -7.1, "vCPU_hours": 0.014, "longest_run": "Our DFT code, r²SCAN+D4 relaxation (3 atoms, 21×21×21 k-mesh, 4 steps): 5 s on 4 vCPUs (AMD EPYC)"}, {"method": "r²SCAN+rVV10", "program": "our DFT code", "values": {"volume": 7.95, "a": 4.568}, "minus_measured": {"volume": -0.54, "a": -0.102}, "volume_above_measured_percent": -6.4, "vCPU_hours": 0.022, "longest_run": "Our DFT code, r²SCAN+rVV10 relaxation (3 atoms, 12×12×12 k-mesh, 4 steps): 5 s on 4 vCPUs (Intel Xeon)"}, {"method": "SCAN", "program": "VASP 6.6.1", "values": {"volume": 7.93, "a": 4.565}, "minus_measured": {"volume": -0.56, "a": -0.105}, "volume_above_measured_percent": -6.6}, {"method": "r²SCAN, at 300 K with vibrations", "program": "Our DFT code; the learned potential PET-OMAD; the learned potential PET-MAD; the learned potential PET-OMat", "structure_from": "r²SCAN", "calculation": "quasi-harmonic phonons", "notes": ["Learned potentials only chose its wavevectors and screened its stability."], "values": {"volume": 8.12}, "details": {"volume": "and 7.96 without them"}, "minus_measured": {"volume": -0.37}, "vCPU_hours": 0.53, "longest_run": "Our DFT code, r²SCAN single point (12 atoms, 300 k-points): 12 s on 16 vCPUs (Intel Xeon)"}], "hybrid functionals": [{"method": "B3LYP", "program": "our DFT code", "values": {"volume": 7.94, "a": 4.567}, "minus_measured": {"volume": -0.55, "a": -0.103}, "volume_above_measured_percent": -6.5, "vCPU_hours": 0.12, "longest_run": "Our DFT code, B3LYP relaxation (3 atoms, 10×10×10 k-mesh, 4 steps): 22 s on 16 vCPUs (Intel Xeon)"}, {"method": "HSE06", "program": "our DFT code", "values": {"volume": 7.9, "a": 4.56}, "minus_measured": {"volume": -0.59, "a": -0.11}, "volume_above_measured_percent": -6.9, "vCPU_hours": 0.53, "longest_run": "Our DFT code, HSE06 relaxation (3 atoms, 10×10×10 k-mesh, 4 steps): 1.9 min on 16 vCPUs (AMD EPYC)"}, {"method": "HSE06+D3", "program": "our DFT code", "values": {"volume": 7.59, "a": 4.499}, "minus_measured": {"volume": -0.9, "a": -0.171}, "volume_above_measured_percent": -10.6, "vCPU_hours": 0.14, "longest_run": "Our DFT code, HSE06+D3 relaxation (3 atoms, 10×10×10 k-mesh, 5 steps): 26 s on 16 vCPUs (Intel Xeon)"}, {"method": "HSEsol", "program": "our DFT code", "values": {"volume": 7.84, "a": 4.548}, "minus_measured": {"volume": -0.65, "a": -0.122}, "volume_above_measured_percent": -7.6, "vCPU_hours": 0.11, "longest_run": "Our DFT code, HSEsol relaxation (3 atoms, 10×10×10 k-mesh, 4 steps): 21 s on 16 vCPUs (Intel Xeon)"}, {"method": "PBE0", "program": "our DFT code", "values": {"volume": 7.89, "a": 4.558}, "minus_measured": {"volume": -0.6, "a": -0.112}, "volume_above_measured_percent": -7.0, "vCPU_hours": 0.1, "longest_run": "Our DFT code, PBE0 relaxation (3 atoms, 10×10×10 k-mesh, 4 steps): 19 s on 16 vCPUs (Intel Xeon)"}, {"method": "r²SCAN0", "program": "our DFT code", "values": {"volume": 7.91, "a": 4.561}, "minus_measured": {"volume": -0.58, "a": -0.109}, "volume_above_measured_percent": -6.8, "vCPU_hours": 0.097, "longest_run": "Our DFT code, r²SCAN0 relaxation (3 atoms, 10×10×10 k-mesh, 4 steps): 18 s on 16 vCPUs (AMD EPYC)"}, {"method": "r²SCANh", "program": "our DFT code", "values": {"volume": 7.94, "a": 4.566}, "minus_measured": {"volume": -0.55, "a": -0.104}, "volume_above_measured_percent": -6.5, "vCPU_hours": 0.093, "longest_run": "Our DFT code, r²SCANh relaxation (3 atoms, 10×10×10 k-mesh, 4 steps): 17 s on 16 vCPUs (AMD EPYC)"}]}, "without_a_value": [{"methods": ["OFR2 in VASP"], "why": "Our set-up doesn't run it."}, {"methods": ["AFQMC on the volume, on r²SCAN in our DFT code"], "why": "Our set-up doesn't run it: As it's set up here, AFQMC walks closed shells at one k-point, so it takes only an insulator without moments, and this crystal isn't one."}]}